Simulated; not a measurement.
{"formula": "Sc3In", "space_group": "P6_3/mmc", "property": "cell", "units": {"volume": "Å³ per atom", "a": "Å", "c": "Å"}, "notes": ["The measured volume is a single paper's, mostly at room temperature, and other papers' can differ from it by 1 or 2%.", "A calculated cell leaves out zero-point and thermal expansion, unless its method names them.", "The starting structure is a measured one from the Crystallography Open Database, with 8 atoms in the primitive cell.", "Each ground state has the lowest of a few collinear magnetic orders, which needn't be the real crystal's.", "A method without structure_from relaxed the crystal itself. Its time sums all of its runs on this crystal, with any search of magnetic orders. A method with structure_from starts from that ground state, whose runs its time leaves out, and so does one with relaxed_again_from, which then relaxes the crystal by its own method. Runs on elements and free atoms, which many crystals share, are mostly left out too. Machines differ, so like runs' times can differ severalfold. K-points are counted before symmetry."], "measured": [{"quantity": "volume", "value": 23.13, "conditions": "at an unlisted temperature", "source": "Compton and Matthias, Acta Crystallographica 15, 94, 1962; COD 2310365"}, {"quantity": "a", "value": 6.421, "conditions": "at an unlisted temperature", "source": "Compton and Matthias, Acta Crystallographica 15, 94, 1962; COD 2310365"}, {"quantity": "c", "value": 5.183, "conditions": "at an unlisted temperature", "source": "Compton and Matthias, Acta Crystallographica 15, 94, 1962; COD 2310365"}], "calculated": {"the local density approximation": [{"method": "LDA", "program": "our DFT code", "values": {"volume": 21.36, "a": 6.241, "c": 5.067}, "minus_measured": {"volume": -1.77, "a": -0.18, "c": -0.116}, "volume_above_measured_percent": -7.6, "magnetic_order": "ferromagnetic, undecided", "vCPU_hours": 0.42, "longest_run": "Our DFT code, LDA single point (8 atoms, 252 k-points, spin-polarised, light settings): 43 s on 4 vCPUs (AMD EPYC)"}], "GGAs": [{"method": "AM05", "program": "VASP 6.6.1", "values": {"volume": 22.43, "a": 6.351, "c": 5.136}, "minus_measured": {"volume": -0.7, "a": -0.07, "c": -0.047}, "volume_above_measured_percent": -3.0, "magnetic_order": "ferromagnetic"}, {"method": "BLYP", "program": "our DFT code", "values": {"volume": 23.9, "a": 6.464, "c": 5.285}, "minus_measured": {"volume": 0.77, "a": 0.043, "c": 0.102}, "volume_above_measured_percent": 3.3, "magnetic_order": "ferromagnetic, undecided", "vCPU_hours": 0.44, "longest_run": "Our DFT code, BLYP single point (8 atoms, 252 k-points, spin-polarised, light settings): 41 s on 4 vCPUs (AMD EPYC)"}, {"method": "PBE", "program": "our DFT code", "values": {"volume": 23.29, "a": 6.421, "c": 5.218}, "minus_measured": {"volume": 0.16, "a": 0.0, "c": 0.035}, "volume_above_measured_percent": 0.7, "magnetic_order": "ferromagnetic", "vCPU_hours": 0.53, "longest_run": "Our DFT code, PBE single point with band energies (8 atoms, 640 k-points, bands at 116 k-points, spin-polarised): 46 s on 16 vCPUs (Intel Xeon)"}, {"method": "PBEsol", "program": "our DFT code", "values": {"volume": 22.32, "a": 6.332, "c": 5.141}, "minus_measured": {"volume": -0.81, "a": -0.089, "c": -0.042}, "volume_above_measured_percent": -3.5, "magnetic_order": "ferromagnetic", "vCPU_hours": 0.7, "longest_run": "Our DFT code, PBEsol single point (16 atoms, 384 k-points, spin-polarised): 54 s on 16 vCPUs (Intel Xeon)"}, {"method": "revPBE", "program": "our DFT code", "values": {"volume": 23.9, "a": 6.476, "c": 5.265}, "minus_measured": {"volume": 0.77, "a": 0.055, "c": 0.082}, "volume_above_measured_percent": 3.3, "magnetic_order": "ferromagnetic", "vCPU_hours": 0.56, "longest_run": "Our DFT code, revPBE single point (16 atoms, 320 k-points, spin-polarised): 32 s on 16 vCPUs (Intel Xeon)"}, {"method": "RPBE", "program": "our DFT code", "values": {"volume": 24.12, "a": 6.495, "c": 5.282}, "minus_measured": {"volume": 0.99, "a": 0.074, "c": 0.099}, "volume_above_measured_percent": 4.3, "magnetic_order": "ferromagnetic", "vCPU_hours": 0.63, "longest_run": "Our DFT code, RPBE relaxation (16 atoms, 320 k-points, spin-polarised, 4 steps): 55 s on 16 vCPUs (Intel Xeon)"}], "GGAs with dispersion forces": [{"method": "BEEF-vdW", "program": "VASP 6.6.1", "values": {"volume": 23.38, "a": 6.425, "c": 5.231}, "minus_measured": {"volume": 0.25, "a": 0.004, "c": 0.048}, "volume_above_measured_percent": 1.1, "magnetic_order": "ferromagnetic"}, {"method": "optB86b-vdW", "program": "VASP 6.6.1", "values": {"volume": 22.58, "a": 6.351, "c": 5.17}, "minus_measured": {"volume": -0.55, "a": -0.07, "c": -0.013}, "volume_above_measured_percent": -2.4, "magnetic_order": "ferromagnetic, undecided"}, {"method": "optB88-vdW", "program": "VASP 6.6.1", "values": {"volume": 22.75, "a": 6.362, "c": 5.192}, "minus_measured": {"volume": -0.38, "a": -0.059, "c": 0.009}, "volume_above_measured_percent": -1.7, "magnetic_order": "ferromagnetic, undecided"}, {"method": "PBE+D3", "program": "our DFT code", "values": {"volume": 22.25, "a": 6.322, "c": 5.142}, "minus_measured": {"volume": -0.88, "a": -0.099, "c": -0.041}, "volume_above_measured_percent": -3.8, "magnetic_order": "ferromagnetic", "vCPU_hours": 0.83, "longest_run": "Our DFT code, PBE+D3 relaxation (16 atoms, 384 k-points, spin-polarised, 4 steps): 53 s on 16 vCPUs (AMD EPYC)"}, {"method": "rev-vdW-DF2", "program": "VASP 6.6.1", "values": {"volume": 22.61, "a": 6.354, "c": 5.173}, "minus_measured": {"volume": -0.52, "a": -0.067, "c": -0.01}, "volume_above_measured_percent": -2.3, "magnetic_order": "ferromagnetic, undecided"}, {"method": "revPBE+D3", "program": "our DFT code", "values": {"volume": 21.94, "a": 6.291, "c": 5.122}, "minus_measured": {"volume": -1.19, "a": -0.13, "c": -0.061}, "volume_above_measured_percent": -5.1, "magnetic_order": "ferromagnetic", "vCPU_hours": 0.59, "longest_run": "Our DFT code, revPBE+D3 relaxation (16 atoms, 384 k-points, spin-polarised, 4 steps): 29 s on 16 vCPUs (AMD EPYC)"}, {"method": "rVV10", "program": "VASP 6.6.1", "values": {"volume": 23.22, "a": 6.416, "c": 5.211}, "minus_measured": {"volume": 0.09, "a": -0.005, "c": 0.028}, "volume_above_measured_percent": 0.4, "magnetic_order": "ferromagnetic, undecided"}, {"method": "vdW-DF-cx", "program": "VASP 6.6.1", "values": {"volume": 22.39, "a": 6.335, "c": 5.154}, "minus_measured": {"volume": -0.74, "a": -0.086, "c": -0.029}, "volume_above_measured_percent": -3.2, "magnetic_order": "ferromagnetic"}, {"method": "vdW-DF2", "program": "VASP 6.6.1", "values": {"volume": 24.11, "a": 6.486, "c": 5.293}, "minus_measured": {"volume": 0.98, "a": 0.065, "c": 0.11}, "volume_above_measured_percent": 4.2, "magnetic_order": "ferromagnetic, undecided"}, {"method": "vdW-DF3-opt2", "program": "VASP 6.6.1", "values": {"volume": 22.51, "a": 6.346, "c": 5.165}, "minus_measured": {"volume": -0.62, "a": -0.075, "c": -0.018}, "volume_above_measured_percent": -2.7, "magnetic_order": "ferromagnetic, undecided"}], "meta-GGAs": [{"method": "LAK", "program": "VASP 6.6.1", "values": {"volume": 24.11, "a": 6.488, "c": 5.289}, "minus_measured": {"volume": 0.98, "a": 0.067, "c": 0.106}, "volume_above_measured_percent": 4.2, "magnetic_order": "ferromagnetic"}, {"method": "MS2", "program": "VASP 6.6.1", "notes": ["In our tests on magnetic metals, MS2's runs in VASP on one structure settled in states up to 0.17 eV per atom apart."], "values": {"volume": 22.97, "a": 6.38, "c": 5.211}, "minus_measured": {"volume": -0.16, "a": -0.041, "c": 0.028}, "volume_above_measured_percent": -0.7, "magnetic_order": "ferromagnetic"}, {"method": "revTPSS", "program": "VASP 6.6.1", "values": {"volume": 22.62, "a": 6.362, "c": 5.163}, "minus_measured": {"volume": -0.51, "a": -0.059, "c": -0.02}, "volume_above_measured_percent": -2.2, "magnetic_order": "ferromagnetic, undecided"}, {"method": "r²SCAN", "program": "our DFT code", "values": {"volume": 23.14, "a": 6.402, "c": 5.215}, "minus_measured": {"volume": 0.01, "a": -0.019, "c": 0.032}, "volume_above_measured_percent": 0.0, "magnetic_order": "ferromagnetic", "vCPU_hours": 1.1, "longest_run": "Our DFT code, r²SCAN single point (8 atoms, 252 k-points, spin-polarised, light settings): 50 s on 4 vCPUs (AMD EPYC)"}, {"method": "r²SCAN", "program": "VASP 6.6.1", "values": {"volume": 23.14, "a": 6.402, "c": 5.217}, "minus_measured": {"volume": 0.01, "a": -0.019, "c": 0.034}, "volume_above_measured_percent": 0.1, "magnetic_order": "ferromagnetic"}, {"method": "r²SCAN+D3", "program": "our DFT code", "values": {"volume": 22.67, "a": 6.358, "c": 5.18}, "minus_measured": {"volume": -0.46, "a": -0.063, "c": -0.003}, "volume_above_measured_percent": -2.0, "magnetic_order": "ferromagnetic", "vCPU_hours": 1.2, "longest_run": "Our DFT code, r²SCAN+D3 single point (16 atoms, 320 k-points, spin-polarised): 54 s on 16 vCPUs (Intel Xeon)"}, {"method": "r²SCAN+D4", "program": "our DFT code", "values": {"volume": 22.91, "a": 6.381, "c": 5.198}, "minus_measured": {"volume": -0.22, "a": -0.04, "c": 0.015}, "volume_above_measured_percent": -1.0, "magnetic_order": "ferromagnetic", "vCPU_hours": 1.3, "longest_run": "Our DFT code, r²SCAN+D4 single point (8 atoms, 252 k-points, spin-polarised, light settings): 69 s on 4 vCPUs (AMD EPYC)"}, {"method": "r²SCAN+rVV10", "program": "our DFT code", "values": {"volume": 22.89, "a": 6.379, "c": 5.197}, "minus_measured": {"volume": -0.24, "a": -0.042, "c": 0.014}, "volume_above_measured_percent": -1.0, "magnetic_order": "ferromagnetic", "vCPU_hours": 0.98, "longest_run": "Our DFT code, r²SCAN+rVV10 single point (16 atoms, 320 k-points, spin-polarised): 63 s on 16 vCPUs (Intel Xeon)"}, {"method": "SCAN", "program": "VASP 6.6.1", "values": {"volume": 22.9, "a": 6.37, "c": 5.212}, "minus_measured": {"volume": -0.23, "a": -0.051, "c": 0.029}, "volume_above_measured_percent": -1.0, "magnetic_order": "ferromagnetic"}], "hybrid functionals": [{"method": "B3LYP", "program": "our DFT code", "values": {"volume": 23.5, "a": 6.422, "c": 5.265}, "minus_measured": {"volume": 0.37, "a": 0.001, "c": 0.082}, "volume_above_measured_percent": 1.6, "magnetic_order": "ferromagnetic, undecided", "vCPU_hours": 17, "longest_run": "Our DFT code, B3LYP relaxation (16 atoms, 40 k-points, spin-polarised, 4 steps): 34 min on 16 vCPUs (AMD EPYC)"}, {"method": "HSE06", "program": "our DFT code", "values": {"volume": 23.23, "a": 6.4, "c": 5.237}, "minus_measured": {"volume": 0.1, "a": -0.021, "c": 0.054}, "volume_above_measured_percent": 0.4, "magnetic_order": "ferromagnetic, undecided", "vCPU_hours": 8.6, "longest_run": "Our DFT code, HSE06 relaxation (16 atoms, 40 k-points, spin-polarised, 4 steps): 16 min on 16 vCPUs (AMD EPYC)"}, {"method": "HSE06+D3", "program": "our DFT code", "values": {"volume": 21.84, "a": 6.269, "c": 5.133}, "minus_measured": {"volume": -1.29, "a": -0.152, "c": -0.05}, "volume_above_measured_percent": -5.6, "magnetic_order": "ferromagnetic, undecided", "vCPU_hours": 19, "longest_run": "Our DFT code, HSE06+D3 relaxation (16 atoms, 40 k-points, spin-polarised, 5 steps): 36 min on 16 vCPUs (Intel Xeon)"}, {"method": "HSEsol", "program": "our DFT code", "values": {"volume": 22.54, "a": 6.336, "c": 5.187}, "minus_measured": {"volume": -0.59, "a": -0.085, "c": 0.004}, "volume_above_measured_percent": -2.6, "magnetic_order": "ferromagnetic, undecided", "vCPU_hours": 15, "longest_run": "Our DFT code, HSEsol relaxation (16 atoms, 40 k-points, spin-polarised, 4 steps): 32 min on 16 vCPUs (Intel Xeon)"}, {"method": "PBE0", "program": "our DFT code", "values": {"volume": 23.14, "a": 6.389, "c": 5.237}, "minus_measured": {"volume": 0.01, "a": -0.032, "c": 0.054}, "volume_above_measured_percent": 0.0, "magnetic_order": "ferromagnetic, undecided", "vCPU_hours": 29, "longest_run": "Our DFT code, PBE0 relaxation (16 atoms, 40 k-points, spin-polarised, 4 steps): 76 min on 16 vCPUs (Intel Xeon)"}, {"method": "r²SCAN0", "program": "our DFT code", "values": {"volume": 23.09, "a": 6.389, "c": 5.226}, "minus_measured": {"volume": -0.04, "a": -0.032, "c": 0.043}, "volume_above_measured_percent": -0.2, "magnetic_order": "ferromagnetic, undecided", "vCPU_hours": 25, "longest_run": "Our DFT code, r²SCAN0 relaxation (16 atoms, 40 k-points, spin-polarised, 4 steps): 64 min on 16 vCPUs (AMD EPYC)"}, {"method": "r²SCANh", "program": "our DFT code", "values": {"volume": 23.12, "a": 6.394, "c": 5.222}, "minus_measured": {"volume": -0.01, "a": -0.027, "c": 0.039}, "volume_above_measured_percent": -0.1, "magnetic_order": "ferromagnetic, undecided", "vCPU_hours": 12, "longest_run": "Our DFT code, r²SCANh relaxation (16 atoms, 40 k-points, spin-polarised, 4 steps): 24 min on 16 vCPUs (AMD EPYC)"}]}, "without_a_value": [{"methods": ["OFR2 in VASP"], "why": "Our set-up doesn't run it."}]}